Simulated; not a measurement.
{"formula": "PbBr2", "space_group": "Pnma", "property": "formation and cohesive energy", "units": {"formation energy": "eV per atom", "cohesive energy": "eV per atom"}, "notes": ["A measured enthalpy of formation is usually for about 298 K, and from the elements in their standard states. It includes zero-point motion and the heat that the compound and its elements take up from 0 K, which a calculated formation energy leaves out.", "The measured volume is a single paper's, mostly at room temperature, and other papers' can differ from it by 1 or 2%.", "The starting structure is a measured one from the Crystallography Open Database, with 12 atoms in the primitive cell.", "A method without structure_from relaxed the crystal itself. Its time sums all of its runs on this crystal, with any search of magnetic orders. A method with structure_from starts from that ground state, whose runs its time leaves out, and so does one with relaxed_again_from, which then relaxes the crystal by its own method. Runs on elements and free atoms, which many crystals share, are mostly left out too. Machines differ, so like runs' times can differ severalfold. K-points are counted before symmetry."], "measured": [{"quantity": "enthalpy of formation", "value": -0.963, "conditions": "taken here to be of the form with space group Pnma", "source": "quoted on the web site chm.uri.edu", "remark": "Measured enthalpies take bromine as liquid, and the calculation as solid."}, {"quantity": "cohesive energy", "value": 2.41, "conditions": "as an enthalpy, which we made from the first enthalpy of formation above and the elements' measured enthalpies of atomisation at 298 K", "source": "for the elements, Cox et al., CODATA Key Values for Thermodynamics, 1989", "remark": "Vibrations, and the free atoms' spin–orbit coupling, usually put such a value below the cohesive energy that is calculated without them, most of all with light or with heavy elements."}], "calculated": {"learned potentials": [{"method": "MACE-MPA-0 (a learned potential that was trained on PBE), at its own relaxed structure and not DFT's", "program": "UPET 0.3.1; MACE 0.3.16; ASE 3.30", "values": {"formation energy": -0.922}, "minus_measured": {"formation energy": 0.041}, "vCPU_hours": 0.38, "longest_run": "The learned potentials MACE-MPA-0, PET-MAD, PET-OMat and PET-OMATPES, relaxation in each (12 atoms): 56 s on 4 vCPUs (AMD EPYC)", "time_is_shared_with": ["PET-MAD", "PET-OMATPES", "PET-OMat"]}, {"method": "PET-MAD (a learned potential that was trained on r²SCAN), at its own relaxed structure and not DFT's", "program": "UPET 0.3.1; MACE 0.3.16; ASE 3.30", "values": {"formation energy": -1.065}, "minus_measured": {"formation energy": -0.102}, "vCPU_hours": 0.38, "longest_run": "The learned potentials MACE-MPA-0, PET-MAD, PET-OMat and PET-OMATPES, relaxation in each (12 atoms): 56 s on 4 vCPUs (AMD EPYC)", "time_is_shared_with": ["PET-OMATPES", "PET-OMat", "MACE-MPA-0"]}, {"method": "PET-OMat (a learned potential that was trained on PBE), at its own relaxed structure and not DFT's", "program": "UPET 0.3.1; MACE 0.3.16; ASE 3.30", "qualified_as": {"formation energy": "in space group Cmce"}, "values": {"formation energy": -0.949}, "minus_measured": {"formation energy": 0.014}, "vCPU_hours": 0.38, "longest_run": "The learned potentials MACE-MPA-0, PET-MAD, PET-OMat and PET-OMATPES, relaxation in each (12 atoms): 56 s on 4 vCPUs (AMD EPYC)", "time_is_shared_with": ["PET-MAD", "PET-OMATPES", "MACE-MPA-0"]}, {"method": "PET-OMATPES (a learned potential that was trained on r²SCAN), at its own relaxed structure and not DFT's", "program": "UPET 0.3.1; MACE 0.3.16; ASE 3.30", "values": {"formation energy": -1.066}, "minus_measured": {"formation energy": -0.103}, "vCPU_hours": 0.38, "longest_run": "The learned potentials MACE-MPA-0, PET-MAD, PET-OMat and PET-OMATPES, relaxation in each (12 atoms): 56 s on 4 vCPUs (AMD EPYC)", "time_is_shared_with": ["PET-MAD", "PET-OMat", "MACE-MPA-0"]}], "the local density approximation": [{"method": "LDA", "program": "our DFT code", "notes": ["Its PAW files were made for PBE, and in tests two programs' LDA formation energies typically differed by 0.01 eV per atom, and by 0.02 in oxides."], "values": {"formation energy": -0.876}, "minus_measured": {"formation energy": 0.087}, "volume_above_measured_percent": -6.9, "vCPU_hours": 0.18, "longest_run": "Our DFT code, LDA relaxation (12 atoms, 45 k-points, 9 steps): 50 s on 4 vCPUs (Intel Xeon)"}], "GGAs": [{"method": "AM05", "program": "VASP 6.6.1", "values": {"formation energy": -0.892}, "minus_measured": {"formation energy": 0.071}, "volume_above_measured_percent": 91.0}, {"method": "BLYP", "program": "our DFT code", "values": {"formation energy": -1.027}, "minus_measured": {"formation energy": -0.064}, "volume_above_measured_percent": 99.5, "vCPU_hours": 0.38, "longest_run": "Our DFT code, BLYP relaxation, unconverged (12 atoms, 45 k-points, 30 steps): 3.4 min on 4 vCPUs (Intel Xeon)"}, {"method": "PBE", "program": "VASP 6.6.1", "values": {"formation energy": -0.936}, "minus_measured": {"formation energy": 0.027}, "volume_above_measured_percent": 39.8}, {"method": "PBE", "program": "our DFT code", "values": {"formation energy": -0.938}, "minus_measured": {"formation energy": 0.025}, "volume_above_measured_percent": 40.2, "vCPU_hours": 0.078, "longest_run": "Our DFT code, PBE relaxation (12 atoms, 45 k-points, 15 steps): 19 s on 4 vCPUs (AMD EPYC)"}, {"method": "PBEsol", "program": "our DFT code", "values": {"formation energy": -0.882}, "minus_measured": {"formation energy": 0.081}, "volume_above_measured_percent": -1.7, "vCPU_hours": 0.061, "longest_run": "Our DFT code, PBEsol relaxation (12 atoms, 45 k-points, 8 steps): 9 s on 4 vCPUs (AMD EPYC)"}, {"method": "PBEsol", "program": "VASP 6.6.1", "values": {"formation energy": -0.881}, "minus_measured": {"formation energy": 0.082}, "volume_above_measured_percent": -1.7}, {"method": "revPBE", "program": "our DFT code", "values": {"formation energy": -0.963}, "minus_measured": {"formation energy": 0.0}, "volume_above_measured_percent": 71.6, "vCPU_hours": 0.4, "longest_run": "Our DFT code, revPBE relaxation, unconverged (12 atoms, 45 k-points, 30 steps): 3.3 min on 4 vCPUs (Intel Xeon)"}, {"method": "RPBE", "program": "our DFT code", "values": {"formation energy": -0.971}, "minus_measured": {"formation energy": -0.008}, "volume_above_measured_percent": 58.5, "vCPU_hours": 0.21, "longest_run": "Our DFT code, RPBE relaxation, unconverged (12 atoms, 45 k-points, 30 steps): 1.9 min on 4 vCPUs (AMD EPYC)"}], "GGAs with dispersion forces": [{"method": "BEEF-vdW", "program": "VASP 6.6.1", "values": {"formation energy": -0.976}, "minus_measured": {"formation energy": -0.013}, "volume_above_measured_percent": 33.0}, {"method": "optB86b-vdW", "program": "VASP 6.6.1", "values": {"formation energy": -0.927}, "minus_measured": {"formation energy": 0.036}, "volume_above_measured_percent": 0.1}, {"method": "optB88-vdW", "program": "VASP 6.6.1", "values": {"formation energy": -0.955}, "minus_measured": {"formation energy": 0.008}, "volume_above_measured_percent": 2.2}, {"method": "PBE+D3", "program": "our DFT code", "values": {"formation energy": -0.923}, "minus_measured": {"formation energy": 0.04}, "volume_above_measured_percent": 0.3, "vCPU_hours": 0.18, "longest_run": "Our DFT code, PBE+D3 relaxation (12 atoms, 45 k-points, 10 steps): 43 s on 4 vCPUs (AMD EPYC)"}, {"method": "rev-vdW-DF2", "program": "VASP 6.6.1", "values": {"formation energy": -0.928}, "minus_measured": {"formation energy": 0.035}, "volume_above_measured_percent": 0.8}, {"method": "revPBE+D3", "program": "our DFT code", "values": {"formation energy": -0.944}, "minus_measured": {"formation energy": 0.019}, "volume_above_measured_percent": -0.6, "vCPU_hours": 0.13, "longest_run": "Our DFT code, revPBE+D3 relaxation (12 atoms, 45 k-points, 8 steps): 29 s on 4 vCPUs (AMD EPYC)"}, {"method": "rVV10", "program": "VASP 6.6.1", "values": {"formation energy": -0.934}, "minus_measured": {"formation energy": 0.029}, "volume_above_measured_percent": 3.4}, {"method": "vdW-DF-cx", "program": "VASP 6.6.1", "values": {"formation energy": -0.908}, "minus_measured": {"formation energy": 0.055}, "volume_above_measured_percent": -2.0}, {"method": "vdW-DF2", "program": "VASP 6.6.1", "values": {"formation energy": -1.01}, "minus_measured": {"formation energy": -0.047}, "volume_above_measured_percent": 14.2}, {"method": "vdW-DF3-opt2", "program": "VASP 6.6.1", "values": {"formation energy": -0.925}, "minus_measured": {"formation energy": 0.038}, "volume_above_measured_percent": -0.4}, {"method": "BEEF-vdW, with its ensemble's spread", "program": "VASP 6.6.1", "relaxed_again_from": "r²SCAN+rVV10", "uncertainty_of_the_calculation": {"formation energy": 0.09}, "values": {"formation energy": -0.976}, "minus_measured": {"formation energy": -0.013}}], "meta-GGAs": [{"method": "LAK", "program": "VASP 6.6.1", "values": {"formation energy": -1.127}, "minus_measured": {"formation energy": -0.164}, "volume_above_measured_percent": 9.3}, {"method": "MS2", "program": "VASP 6.6.1", "values": {"formation energy": -0.874}, "minus_measured": {"formation energy": 0.089}, "volume_above_measured_percent": 2.1}, {"method": "OFR2", "program": "VASP 6.6.1", "notes": ["In our tests this functional took one or more elements, which it isn't run on, to energies that seem too low by over 0.1 eV per atom. A compound could do the same."], "values": {"formation energy": -0.97}, "minus_measured": {"formation energy": -0.007}, "volume_above_measured_percent": -1.6}, {"method": "revTPSS", "program": "VASP 6.6.1", "notes": ["In our tests this functional took one or more elements, which it isn't run on, to energies that seem too low by over 0.1 eV per atom. A compound could do the same."], "values": {"formation energy": -0.93}, "minus_measured": {"formation energy": 0.033}, "volume_above_measured_percent": 1.4}, {"method": "r²SCAN", "program": "our DFT code", "values": {"formation energy": -1.062, "cohesive energy": 2.89}, "minus_measured": {"formation energy": -0.099, "cohesive energy": 0.48}, "volume_above_measured_percent": 4.0, "vCPU_hours": 0.16, "longest_run": "Our DFT code, r²SCAN single point with band energies (12 atoms, 45 k-points, bands at 56 k-points): 18 s on 16 vCPUs (AMD EPYC)"}, {"method": "r²SCAN", "program": "VASP 6.6.1", "values": {"formation energy": -1.063, "cohesive energy": 2.88}, "minus_measured": {"formation energy": -0.1, "cohesive energy": 0.47}, "volume_above_measured_percent": 3.9}, {"method": "r²SCAN", "program": "ABINIT 10.8.3", "values": {"formation energy": -1.066}, "minus_measured": {"formation energy": -0.103}, "volume_above_measured_percent": 3.9}, {"method": "r²SCAN+D3", "program": "our DFT code", "values": {"formation energy": -1.061}, "minus_measured": {"formation energy": -0.098}, "volume_above_measured_percent": 0.6, "vCPU_hours": 0.28, "longest_run": "Our DFT code, r²SCAN+D3 relaxation (12 atoms, 45 k-points, 7 steps): 76 s on 4 vCPUs (Intel Xeon)"}, {"method": "r²SCAN+D4", "program": "our DFT code", "values": {"formation energy": -1.064}, "minus_measured": {"formation energy": -0.101}, "volume_above_measured_percent": 1.4, "vCPU_hours": 0.25, "longest_run": "Our DFT code, r²SCAN+D4 relaxation (12 atoms, 45 k-points, 8 steps): 48 s on 4 vCPUs (AMD EPYC)"}, {"method": "r²SCAN+rVV10", "program": "our DFT code", "values": {"formation energy": -1.055, "cohesive energy": 3.08}, "minus_measured": {"formation energy": -0.092, "cohesive energy": 0.67}, "volume_above_measured_percent": -0.5, "vCPU_hours": 0.64, "longest_run": "Our DFT code, r²SCAN+rVV10 relaxation (12 atoms, 45 k-points, 10 steps): 63 s on 16 vCPUs (Intel Xeon)"}, {"method": "r²SCAN-L", "program": "VASP 6.6.1", "notes": ["In our tests this functional took one or more elements, which it isn't run on, to energies that seem too low by over 0.1 eV per atom. A compound could do the same."], "values": {"formation energy": -1.053}, "minus_measured": {"formation energy": -0.09}, "volume_above_measured_percent": 3.6}, {"method": "SCAN", "program": "VASP 6.6.1", "values": {"formation energy": -0.961}, "minus_measured": {"formation energy": 0.002}, "volume_above_measured_percent": 2.4}, {"method": "r²SCAN+rVV10, corrected for spin–orbit coupling", "program": "our DFT code", "structure_from": "r²SCAN+rVV10", "spin_orbit_shift_from": {"formation energy": "r²SCAN+rVV10+SOC in our DFT code", "cohesive energy": "r²SCAN+rVV10+SOC in our DFT code"}, "values": {"formation energy": -0.957}, "minus_measured": {"formation energy": 0.006}, "vCPU_hours": 2.9, "longest_run": "Our DFT code, r²SCAN+rVV10+SOC single point with band energies (12 atoms, 24 k-points, with a search for the band edges over many further k-points): 10 min on 16 vCPUs (Intel Xeon)"}, {"method": "r²SCAN, corrected for spin–orbit coupling", "program": "our DFT code", "structure_from": "r²SCAN", "spin_orbit_shift_from": {"formation energy": "r²SCAN+SOC in our DFT code", "cohesive energy": "r²SCAN+SOC in our DFT code"}, "values": {"formation energy": -0.964}, "minus_measured": {"formation energy": -0.001}, "vCPU_hours": 0.093, "longest_run": "Our DFT code, r²SCAN+SOC single point with band energies (12 atoms, 16 k-points, bands at 15 k-points): 13 s on 16 vCPUs (AMD EPYC)"}], "hybrid functionals": [{"method": "B3LYP", "program": "our DFT code", "values": {"formation energy": -1.094}, "minus_measured": {"formation energy": -0.131}, "volume_above_measured_percent": 101.2, "vCPU_hours": 6.6, "longest_run": "Our DFT code, B3LYP relaxation (12 atoms, 8 k-points, 33 steps): 15 min on 16 vCPUs (AMD EPYC)"}, {"method": "HSE06", "program": "our DFT code", "values": {"formation energy": -1.001}, "minus_measured": {"formation energy": -0.038}, "volume_above_measured_percent": 37.4, "vCPU_hours": 0.65, "longest_run": "Our DFT code, HSE06 relaxation (12 atoms, 8 k-points, 16 steps): 98 s on 16 vCPUs (AMD EPYC)"}, {"method": "HSE06", "program": "VASP 6.6.1", "values": {"formation energy": -0.998}, "minus_measured": {"formation energy": -0.035}, "volume_above_measured_percent": 6.7}, {"method": "HSE06+D3", "program": "our DFT code", "values": {"formation energy": -0.99}, "minus_measured": {"formation energy": -0.027}, "volume_above_measured_percent": -2.9, "vCPU_hours": 2.0, "longest_run": "Our DFT code, HSE06+D3 relaxation (12 atoms, 8 k-points, 6 steps): 4.2 min on 16 vCPUs (Intel Xeon)"}, {"method": "HSEsol", "program": "our DFT code", "values": {"formation energy": -0.976}, "minus_measured": {"formation energy": -0.013}, "volume_above_measured_percent": -0.8, "vCPU_hours": 2.0, "longest_run": "Our DFT code, HSEsol relaxation (12 atoms, 8 k-points, 8 steps): 5.4 min on 16 vCPUs (Intel Xeon)"}, {"method": "PBE0", "program": "our DFT code", "values": {"formation energy": -1.004}, "minus_measured": {"formation energy": -0.041}, "volume_above_measured_percent": 9.0, "vCPU_hours": 0.41, "longest_run": "Our DFT code, PBE0 relaxation (12 atoms, 8 k-points, 7 steps): 47 s on 16 vCPUs (AMD EPYC)"}, {"method": "r²SCAN0", "program": "our DFT code", "values": {"formation energy": -1.104}, "minus_measured": {"formation energy": -0.141}, "volume_above_measured_percent": 3.6, "vCPU_hours": 1.4, "longest_run": "Our DFT code, r²SCAN0 relaxation (12 atoms, 8 k-points, 6 steps): 2.3 min on 16 vCPUs (Intel Xeon)"}, {"method": "r²SCANh", "program": "our DFT code", "values": {"formation energy": -1.082}, "minus_measured": {"formation energy": -0.119}, "volume_above_measured_percent": 3.9, "vCPU_hours": 0.78, "longest_run": "Our DFT code, r²SCANh relaxation (12 atoms, 8 k-points, 4 steps): 75 s on 16 vCPUs (AMD EPYC)"}, {"method": "HSE06, corrected for spin–orbit coupling", "program": "our DFT code", "structure_from": "HSE06", "spin_orbit_shift_from": {"formation energy": "r²SCAN+SOC in our DFT code"}, "values": {"formation energy": -0.904}, "minus_measured": {"formation energy": 0.059}, "vCPU_hours": 0.24, "longest_run": "Our DFT code, HSE06+SOC single point with band energies (6 atoms, 16 k-points, bands at 2 k-points): 49 s on 16 vCPUs (Intel Xeon)"}], "the RPA": [{"method": "RPA", "program": "VASP 6.6.1", "structure_from": "r²SCAN+rVV10", "uncertainty_of_the_calculation": {"formation energy": 0.03, "cohesive energy": 0.05}, "notes": ["The RPA's orbitals, r²SCAN's and not PBEsol's, were chosen here partly because they matched measured energies and volumes slightly better, in tests that may have included this crystal."], "values": {"formation energy": -1.05, "cohesive energy": 2.82}, "minus_measured": {"formation energy": -0.09, "cohesive energy": 0.41}}], "quantum Monte Carlo and coupled clusters": [{"method": "diffusion Monte Carlo", "program": "QMCPACK 4.4.0; Quantum ESPRESSO 7.5", "structure_from": "r²SCAN+rVV10", "uncertainty_of_the_calculation": {"cohesive energy": 0.08}, "notes": ["In our tests, compounds of Ga, Ge, In, Sn, Pb and Bi, whose pseudopotentials have the outer d shell in the core, were bound from 0.5 eV too strongly to 1.2 too weakly for each such atom, so the cohesive energy of PbBr₂ may be off by up to 0.40 eV per atom, beyond its error.", "Spin–orbit coupling, which is left out, lowers the free atoms by about 0.58 eV per atom, by measured or calculated levels, so the cohesive energy of PbBr₂ is too high by up to about that much, here and in a functional alike."], "values": {"cohesive energy": 3.07}, "minus_measured": {"cohesive energy": 0.66}}]}, "without_a_value": [{"methods": ["AFQMC on cohesion"], "why": "Our set-up doesn't run it: Its cell has over 96 electrons to be walked, which is too many for the memory that a run is given here, in the larger basis that a cohesive energy needs."}], "notes_on_the_results": {"notes_on_several_methods": [{"methods": ["AM05", "BLYP", "PBE", "revPBE", "RPBE", "BEEF-vdW", "B3LYP", "HSE06 in our DFT code", "HSE06, corrected for spin–orbit coupling"], "note": "Its relaxed structure has space group Cmce."}]}}